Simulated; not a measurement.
{"formula": "GeTe", "space_group": "R3m", "property": "stiffness", "units": {"bulk modulus": "GPa", "isotropic shear modulus": "GPa", "isotropic Young's modulus": "GPa", "hardness": "GPa"}, "notes": ["Crystals usually soften as they warm, so a modulus that is measured at room temperature tends to lie below the true one at 0 K.", "A hardness depends on the load, and on the sample's defects and grain size.", "The starting structure is a calculated one from the Materials Project, with 2 atoms in the primitive cell.", "A method without structure_from relaxed the crystal itself. Its time sums all of its runs on this crystal, with any search of magnetic orders. A method with structure_from starts from that ground state, whose runs its time leaves out, and so does one with relaxed_again_from, which then relaxes the crystal by its own method. Runs on elements and free atoms, which many crystals share, are mostly left out too. Machines differ, so like runs' times can differ severalfold. K-points are counted before symmetry."], "measured": [{"quantity": "bulk modulus", "value": 38.7, "conditions": "at room temperature, from the speeds of sound, on a polycrystal", "source": "Parashchuk et al., Chemical Engineering Journal, 2024"}, {"quantity": "isotropic shear modulus", "value": 23.4, "conditions": "give or take 1.6, by ultrasonic pulse-echo, on a hot-pressed polycrystal", "source": "Guttmann et al., Materials, 2022"}, {"quantity": "isotropic Young's modulus", "value": 58.5, "conditions": "at room temperature, from the speeds of sound, on a polycrystal", "source": "Parashchuk et al., Chemical Engineering Journal, 2024"}, {"quantity": "isotropic Poisson's ratio", "value": 0.27, "conditions": "at room temperature, by resonant ultrasound spectroscopy, on a polycrystal", "source": "Levental, thesis, 2021"}, {"quantity": "hardness", "value": 1.38, "conditions": "a Vickers hardness, by microindentation, on a polycrystal", "source": "Chen et al., Journal of Materials Chemistry A, 2024"}], "calculated": {"learned potentials": [{"method": "PET-OMAD, Reuss's bound at 300 K, on a structure that the potential relaxed and DFT didn't", "program": "the learned potential PET-OMAD", "relaxed_again_from": "r²SCAN+rVV10", "calculation": "quasi-harmonic phonons in a learned potential", "values": {"bulk modulus": 37.2}, "details": {"bulk modulus": "and 38.5 at 0 K without vibrations"}, "minus_measured": {"bulk modulus": -1.5}, "vCPU_hours": 0.051, "longest_run": "The learned potential PET-OMAD, relaxation, and quasi-harmonic phonons in supercells (2-atom unit cell): 37 s on 4 vCPUs (Intel Xeon)"}], "the local density approximation": [{"method": "LDA", "program": "our DFT code", "structure_from": "LDA", "calculation": "small strains", "values": {"isotropic shear modulus": 35.6, "isotropic Young's modulus": 85.2, "isotropic Poisson's ratio": 0.197}, "minus_measured": {"isotropic shear modulus": 12.2, "isotropic Young's modulus": 26.7, "isotropic Poisson's ratio": -0.073}, "vCPU_hours": 0.058, "longest_run": "Our DFT code, LDA relaxation in a fixed cell for the elastic constants (2 atoms, 1,024 k-points, 5 steps): 14 s on 4 vCPUs (AMD EPYC)", "time_is_shared_with": ["LDA, Hill's mean", "LDA, Reuss's bound, as under hydrostatic pressure"]}, {"method": "LDA, Hill's mean", "program": "our DFT code", "structure_from": "LDA", "calculation": "small strains", "values": {"bulk modulus": 46.9}, "minus_measured": {"bulk modulus": 8.2}, "vCPU_hours": 0.058, "longest_run": "Our DFT code, LDA relaxation in a fixed cell for the elastic constants (2 atoms, 1,024 k-points, 5 steps): 14 s on 4 vCPUs (AMD EPYC)", "time_is_shared_with": ["LDA, Reuss's bound, as under hydrostatic pressure", "LDA"]}, {"method": "LDA, Reuss's bound, as under hydrostatic pressure", "program": "our DFT code", "structure_from": "LDA", "calculation": "small strains", "values": {"bulk modulus": 45.4}, "minus_measured": {"bulk modulus": 6.7}, "vCPU_hours": 0.058, "longest_run": "Our DFT code, LDA relaxation in a fixed cell for the elastic constants (2 atoms, 1,024 k-points, 5 steps): 14 s on 4 vCPUs (AMD EPYC)", "time_is_shared_with": ["LDA, Hill's mean", "LDA"]}], "GGAs": [{"method": "AM05", "program": "VASP 6.6.1", "structure_from": "AM05", "calculation": "small strains", "values": {"isotropic shear modulus": 31.2, "isotropic Young's modulus": 73.9, "isotropic Poisson's ratio": 0.186}, "minus_measured": {"isotropic shear modulus": 7.8, "isotropic Young's modulus": 15.4, "isotropic Poisson's ratio": -0.084}}, {"method": "AM05, Hill's mean", "program": "VASP 6.6.1", "structure_from": "AM05", "calculation": "small strains", "values": {"bulk modulus": 39.3}, "minus_measured": {"bulk modulus": 0.6}}, {"method": "AM05, Reuss's bound, as under hydrostatic pressure", "program": "VASP 6.6.1", "structure_from": "AM05", "calculation": "small strains", "values": {"bulk modulus": 37.4}, "minus_measured": {"bulk modulus": -1.3}}, {"method": "BLYP", "program": "our DFT code", "structure_from": "BLYP", "calculation": "small strains", "caution": "Some of these results are doubtful; see the notes after them.", "values": {"isotropic shear modulus": 7.98, "isotropic Young's modulus": 19.9, "isotropic Poisson's ratio": 0.246}, "minus_measured": {"isotropic shear modulus": -15.42, "isotropic Young's modulus": -38.6, "isotropic Poisson's ratio": -0.024}, "vCPU_hours": 0.094, "longest_run": "Our DFT code, BLYP relaxation in a fixed cell for the elastic constants (2 atoms, 800 k-points, 4 steps): 25 s on 4 vCPUs (Intel Xeon)", "time_is_shared_with": ["BLYP, Hill's mean", "BLYP, Reuss's bound, as under hydrostatic pressure"], "notes_on_the_results": {"notes": ["Its layers, chains or molecules are all but unbound in this functional, so its volume probably depends on where the relaxation stopped."]}}, {"method": "BLYP, Hill's mean", "program": "our DFT code", "structure_from": "BLYP", "calculation": "small strains", "caution": "Some of these results are doubtful; see the notes after them.", "values": {"bulk modulus": 13.1}, "minus_measured": {"bulk modulus": -25.6}, "vCPU_hours": 0.094, "longest_run": "Our DFT code, BLYP relaxation in a fixed cell for the elastic constants (2 atoms, 800 k-points, 4 steps): 25 s on 4 vCPUs (Intel Xeon)", "time_is_shared_with": ["BLYP, Reuss's bound, as under hydrostatic pressure", "BLYP"], "notes_on_the_results": {"notes": ["Its layers, chains or molecules are all but unbound in this functional, so its volume probably depends on where the relaxation stopped."]}}, {"method": "BLYP, Reuss's bound, as under hydrostatic pressure", "program": "our DFT code", "structure_from": "BLYP", "calculation": "small strains", "caution": "Some of these results are doubtful; see the notes after them.", "values": {"bulk modulus": 5.6}, "minus_measured": {"bulk modulus": -33.1}, "vCPU_hours": 0.094, "longest_run": "Our DFT code, BLYP relaxation in a fixed cell for the elastic constants (2 atoms, 800 k-points, 4 steps): 25 s on 4 vCPUs (Intel Xeon)", "time_is_shared_with": ["BLYP, Hill's mean", "BLYP"], "notes_on_the_results": {"notes": ["Its layers, chains or molecules are all but unbound in this functional, so its volume probably depends on where the relaxation stopped."]}}, {"method": "PBE", "program": "our DFT code", "structure_from": "PBE", "calculation": "small strains", "values": {"isotropic shear modulus": 23.5, "isotropic Young's modulus": 56.6, "isotropic Poisson's ratio": 0.205}, "minus_measured": {"isotropic shear modulus": 0.1, "isotropic Young's modulus": -1.9, "isotropic Poisson's ratio": -0.065}, "vCPU_hours": 0.054, "longest_run": "Our DFT code, PBE relaxation in a fixed cell for the elastic constants (2 atoms, 1,024 k-points, 4 steps): 12 s on 4 vCPUs (AMD EPYC)", "time_is_shared_with": ["PBE, Hill's mean", "PBE, Reuss's bound, as under hydrostatic pressure"]}, {"method": "PBE, Hill's mean", "program": "our DFT code", "structure_from": "PBE", "calculation": "small strains", "values": {"bulk modulus": 32.0}, "minus_measured": {"bulk modulus": -6.7}, "vCPU_hours": 0.054, "longest_run": "Our DFT code, PBE relaxation in a fixed cell for the elastic constants (2 atoms, 1,024 k-points, 4 steps): 12 s on 4 vCPUs (AMD EPYC)", "time_is_shared_with": ["PBE, Reuss's bound, as under hydrostatic pressure", "PBE"]}, {"method": "PBE, Reuss's bound, as under hydrostatic pressure", "program": "our DFT code", "structure_from": "PBE", "calculation": "small strains", "values": {"bulk modulus": 29.1}, "minus_measured": {"bulk modulus": -9.6}, "vCPU_hours": 0.054, "longest_run": "Our DFT code, PBE relaxation in a fixed cell for the elastic constants (2 atoms, 1,024 k-points, 4 steps): 12 s on 4 vCPUs (AMD EPYC)", "time_is_shared_with": ["PBE, Hill's mean", "PBE"]}, {"method": "PBEsol", "program": "our DFT code", "structure_from": "PBEsol", "calculation": "small strains", "values": {"isotropic shear modulus": 33.1, "isotropic Young's modulus": 79.1, "isotropic Poisson's ratio": 0.195}, "minus_measured": {"isotropic shear modulus": 9.7, "isotropic Young's modulus": 20.6, "isotropic Poisson's ratio": -0.075}, "vCPU_hours": 0.049, "longest_run": "Our DFT code, PBEsol relaxation in a fixed cell for the elastic constants (2 atoms, 1,024 k-points, 4 steps): 11 s on 4 vCPUs (AMD EPYC)", "time_is_shared_with": ["PBEsol, Hill's mean", "PBEsol, Reuss's bound, as under hydrostatic pressure"]}, {"method": "PBEsol, Hill's mean", "program": "our DFT code", "structure_from": "PBEsol", "calculation": "small strains", "values": {"bulk modulus": 43.2}, "minus_measured": {"bulk modulus": 4.5}, "vCPU_hours": 0.049, "longest_run": "Our DFT code, PBEsol relaxation in a fixed cell for the elastic constants (2 atoms, 1,024 k-points, 4 steps): 11 s on 4 vCPUs (AMD EPYC)", "time_is_shared_with": ["PBEsol, Reuss's bound, as under hydrostatic pressure", "PBEsol"]}, {"method": "PBEsol, Reuss's bound at 300 K, on the crystal relaxed again in that", "program": "Our DFT code; the learned potential PET-OMAD; the learned potential PET-MAD; the learned potential PET-OMat", "relaxed_again_from": "r²SCAN+rVV10", "calculation": "quasi-harmonic phonons", "notes": ["Learned potentials only chose its wavevectors and screened its stability."], "values": {"bulk modulus": 39.6}, "details": {"bulk modulus": "and 42.5 at 0 K without vibrations"}, "minus_measured": {"bulk modulus": 0.9}, "vCPU_hours": 12, "longest_run": "Our DFT code, PBEsol single point (12 atoms, 180 k-points): 55 s on 16 vCPUs (Intel Xeon)"}, {"method": "PBEsol, Reuss's bound, as under hydrostatic pressure", "program": "our DFT code", "structure_from": "PBEsol", "calculation": "small strains", "values": {"bulk modulus": 41.6}, "minus_measured": {"bulk modulus": 2.9}, "vCPU_hours": 0.049, "longest_run": "Our DFT code, PBEsol relaxation in a fixed cell for the elastic constants (2 atoms, 1,024 k-points, 4 steps): 11 s on 4 vCPUs (AMD EPYC)", "time_is_shared_with": ["PBEsol, Hill's mean", "PBEsol"]}, {"method": "revPBE", "program": "our DFT code", "structure_from": "revPBE", "calculation": "small strains", "values": {"isotropic shear modulus": 19.4, "isotropic Young's modulus": 46.5, "isotropic Poisson's ratio": 0.202}, "minus_measured": {"isotropic shear modulus": -4.0, "isotropic Young's modulus": -12.0, "isotropic Poisson's ratio": -0.068}, "vCPU_hours": 0.056, "longest_run": "Our DFT code, revPBE relaxation in a fixed cell for the elastic constants (2 atoms, 1,024 k-points, 4 steps): 12 s on 4 vCPUs (AMD EPYC)", "time_is_shared_with": ["revPBE, Hill's mean", "revPBE, Reuss's bound, as under hydrostatic pressure"]}, {"method": "revPBE, Hill's mean", "program": "our DFT code", "structure_from": "revPBE", "calculation": "small strains", "values": {"bulk modulus": 26.1}, "minus_measured": {"bulk modulus": -12.6}, "vCPU_hours": 0.056, "longest_run": "Our DFT code, revPBE relaxation in a fixed cell for the elastic constants (2 atoms, 1,024 k-points, 4 steps): 12 s on 4 vCPUs (AMD EPYC)", "time_is_shared_with": ["revPBE, Reuss's bound, as under hydrostatic pressure", "revPBE"]}, {"method": "revPBE, Reuss's bound, as under hydrostatic pressure", "program": "our DFT code", "structure_from": "revPBE", "calculation": "small strains", "values": {"bulk modulus": 22.2}, "minus_measured": {"bulk modulus": -16.5}, "vCPU_hours": 0.056, "longest_run": "Our DFT code, revPBE relaxation in a fixed cell for the elastic constants (2 atoms, 1,024 k-points, 4 steps): 12 s on 4 vCPUs (AMD EPYC)", "time_is_shared_with": ["revPBE, Hill's mean", "revPBE"]}, {"method": "RPBE", "program": "our DFT code", "structure_from": "RPBE", "calculation": "small strains", "values": {"isotropic shear modulus": 17.4, "isotropic Young's modulus": 41.9, "isotropic Poisson's ratio": 0.202}, "minus_measured": {"isotropic shear modulus": -6.0, "isotropic Young's modulus": -16.6, "isotropic Poisson's ratio": -0.068}, "vCPU_hours": 0.067, "longest_run": "Our DFT code, RPBE relaxation in a fixed cell for the elastic constants (2 atoms, 1,024 k-points, 4 steps): 14 s on 4 vCPUs (AMD EPYC)", "time_is_shared_with": ["RPBE, Hill's mean", "RPBE, Reuss's bound, as under hydrostatic pressure"]}, {"method": "RPBE, Hill's mean", "program": "our DFT code", "structure_from": "RPBE", "calculation": "small strains", "values": {"bulk modulus": 23.4}, "minus_measured": {"bulk modulus": -15.3}, "vCPU_hours": 0.067, "longest_run": "Our DFT code, RPBE relaxation in a fixed cell for the elastic constants (2 atoms, 1,024 k-points, 4 steps): 14 s on 4 vCPUs (AMD EPYC)", "time_is_shared_with": ["RPBE, Reuss's bound, as under hydrostatic pressure", "RPBE"]}, {"method": "RPBE, Reuss's bound, as under hydrostatic pressure", "program": "our DFT code", "structure_from": "RPBE", "calculation": "small strains", "values": {"bulk modulus": 19.0}, "minus_measured": {"bulk modulus": -19.7}, "vCPU_hours": 0.067, "longest_run": "Our DFT code, RPBE relaxation in a fixed cell for the elastic constants (2 atoms, 1,024 k-points, 4 steps): 14 s on 4 vCPUs (AMD EPYC)", "time_is_shared_with": ["RPBE, Hill's mean", "RPBE"]}], "GGAs with dispersion forces": [{"method": "BEEF-vdW", "program": "VASP 6.6.1", "structure_from": "BEEF-vdW", "calculation": "small strains", "values": {"isotropic shear modulus": 17.1, "isotropic Young's modulus": 41.9, "isotropic Poisson's ratio": 0.224}, "minus_measured": {"isotropic shear modulus": -6.3, "isotropic Young's modulus": -16.6, "isotropic Poisson's ratio": -0.046}}, {"method": "BEEF-vdW, Hill's mean", "program": "VASP 6.6.1", "structure_from": "BEEF-vdW", "calculation": "small strains", "values": {"bulk modulus": 25.4}, "minus_measured": {"bulk modulus": -13.3}}, {"method": "BEEF-vdW, Reuss's bound, as under hydrostatic pressure", "program": "VASP 6.6.1", "structure_from": "BEEF-vdW", "calculation": "small strains", "values": {"bulk modulus": 21.4}, "minus_measured": {"bulk modulus": -17.3}}, {"method": "optB86b-vdW", "program": "VASP 6.6.1", "structure_from": "optB86b-vdW", "calculation": "small strains", "values": {"isotropic shear modulus": 27.9, "isotropic Young's modulus": 67.1, "isotropic Poisson's ratio": 0.201}, "minus_measured": {"isotropic shear modulus": 4.5, "isotropic Young's modulus": 8.6, "isotropic Poisson's ratio": -0.069}}, {"method": "optB86b-vdW, Hill's mean", "program": "VASP 6.6.1", "structure_from": "optB86b-vdW", "calculation": "small strains", "values": {"bulk modulus": 37.4}, "minus_measured": {"bulk modulus": -1.3}}, {"method": "optB86b-vdW, Reuss's bound, as under hydrostatic pressure", "program": "VASP 6.6.1", "structure_from": "optB86b-vdW", "calculation": "small strains", "values": {"bulk modulus": 35.3}, "minus_measured": {"bulk modulus": -3.4}}, {"method": "optB88-vdW", "program": "VASP 6.6.1", "structure_from": "optB88-vdW", "calculation": "small strains", "values": {"isotropic shear modulus": 23.6, "isotropic Young's modulus": 57.1, "isotropic Poisson's ratio": 0.211}, "minus_measured": {"isotropic shear modulus": 0.2, "isotropic Young's modulus": -1.4, "isotropic Poisson's ratio": -0.059}}, {"method": "optB88-vdW, Hill's mean", "program": "VASP 6.6.1", "structure_from": "optB88-vdW", "calculation": "small strains", "values": {"bulk modulus": 32.9}, "minus_measured": {"bulk modulus": -5.8}}, {"method": "optB88-vdW, Reuss's bound, as under hydrostatic pressure", "program": "VASP 6.6.1", "structure_from": "optB88-vdW", "calculation": "small strains", "values": {"bulk modulus": 30.5}, "minus_measured": {"bulk modulus": -8.2}}, {"method": "rev-vdW-DF2", "program": "VASP 6.6.1", "structure_from": "rev-vdW-DF2", "calculation": "small strains", "values": {"isotropic shear modulus": 26.0, "isotropic Young's modulus": 62.9, "isotropic Poisson's ratio": 0.208}, "minus_measured": {"isotropic shear modulus": 2.6, "isotropic Young's modulus": 4.4, "isotropic Poisson's ratio": -0.062}}, {"method": "rev-vdW-DF2, Hill's mean", "program": "VASP 6.6.1", "structure_from": "rev-vdW-DF2", "calculation": "small strains", "values": {"bulk modulus": 35.8}, "minus_measured": {"bulk modulus": -2.9}}, {"method": "rev-vdW-DF2, Reuss's bound, as under hydrostatic pressure", "program": "VASP 6.6.1", "structure_from": "rev-vdW-DF2", "calculation": "small strains", "values": {"bulk modulus": 33.6}, "minus_measured": {"bulk modulus": -5.1}}, {"method": "rVV10", "program": "VASP 6.6.1", "structure_from": "rVV10", "calculation": "small strains", "values": {"isotropic shear modulus": 21.3, "isotropic Young's modulus": 52.9, "isotropic Poisson's ratio": 0.239}, "minus_measured": {"isotropic shear modulus": -2.1, "isotropic Young's modulus": -5.6, "isotropic Poisson's ratio": -0.031}}, {"method": "rVV10, Hill's mean", "program": "VASP 6.6.1", "structure_from": "rVV10", "calculation": "small strains", "values": {"bulk modulus": 33.8}, "minus_measured": {"bulk modulus": -4.9}}, {"method": "rVV10, Reuss's bound, as under hydrostatic pressure", "program": "VASP 6.6.1", "structure_from": "rVV10", "calculation": "small strains", "values": {"bulk modulus": 31.7}, "minus_measured": {"bulk modulus": -7.0}}, {"method": "vdW-DF-cx", "program": "VASP 6.6.1", "structure_from": "vdW-DF-cx", "calculation": "small strains", "values": {"isotropic shear modulus": 31.5, "isotropic Young's modulus": 75.4, "isotropic Poisson's ratio": 0.198}, "minus_measured": {"isotropic shear modulus": 8.1, "isotropic Young's modulus": 16.9, "isotropic Poisson's ratio": -0.072}}, {"method": "vdW-DF-cx, Hill's mean", "program": "VASP 6.6.1", "structure_from": "vdW-DF-cx", "calculation": "small strains", "values": {"bulk modulus": 41.6}, "minus_measured": {"bulk modulus": 2.9}}, {"method": "vdW-DF-cx, Reuss's bound, as under hydrostatic pressure", "program": "VASP 6.6.1", "structure_from": "vdW-DF-cx", "calculation": "small strains", "values": {"bulk modulus": 39.9}, "minus_measured": {"bulk modulus": 1.2}}, {"method": "vdW-DF2", "program": "VASP 6.6.1", "structure_from": "vdW-DF2", "calculation": "small strains", "values": {"isotropic shear modulus": 11.7, "isotropic Young's modulus": 29.7, "isotropic Poisson's ratio": 0.265}, "minus_measured": {"isotropic shear modulus": -11.7, "isotropic Young's modulus": -28.8, "isotropic Poisson's ratio": -0.005}}, {"method": "vdW-DF2, Hill's mean", "program": "VASP 6.6.1", "structure_from": "vdW-DF2", "calculation": "small strains", "values": {"bulk modulus": 21.1}, "minus_measured": {"bulk modulus": -17.6}}, {"method": "vdW-DF2, Reuss's bound, as under hydrostatic pressure", "program": "VASP 6.6.1", "structure_from": "vdW-DF2", "calculation": "small strains", "values": {"bulk modulus": 17.7}, "minus_measured": {"bulk modulus": -21.0}}, {"method": "vdW-DF3-opt2", "program": "VASP 6.6.1", "structure_from": "vdW-DF3-opt2", "calculation": "small strains", "values": {"isotropic shear modulus": 27.9, "isotropic Young's modulus": 66.8, "isotropic Poisson's ratio": 0.199}, "minus_measured": {"isotropic shear modulus": 4.5, "isotropic Young's modulus": 8.3, "isotropic Poisson's ratio": -0.071}}, {"method": "vdW-DF3-opt2, Hill's mean", "program": "VASP 6.6.1", "structure_from": "vdW-DF3-opt2", "calculation": "small strains", "values": {"bulk modulus": 37.0}, "minus_measured": {"bulk modulus": -1.7}}, {"method": "vdW-DF3-opt2, Reuss's bound, as under hydrostatic pressure", "program": "VASP 6.6.1", "structure_from": "vdW-DF3-opt2", "calculation": "small strains", "values": {"bulk modulus": 34.9}, "minus_measured": {"bulk modulus": -3.8}}], "meta-GGAs": [{"method": "LAK, Hill's mean", "program": "VASP 6.6.1", "structure_from": "LAK", "calculation": "small strains", "values": {"bulk modulus": 21.9}, "minus_measured": {"bulk modulus": -16.8}}, {"method": "LAK, Reuss's bound, as under hydrostatic pressure", "program": "VASP 6.6.1", "structure_from": "LAK", "calculation": "small strains", "values": {"bulk modulus": 16.0}, "minus_measured": {"bulk modulus": -22.7}}, {"method": "MS2", "program": "VASP 6.6.1", "structure_from": "MS2", "calculation": "small strains", "values": {"isotropic shear modulus": 36.2, "isotropic Young's modulus": 85.4, "isotropic Poisson's ratio": 0.179}, "minus_measured": {"isotropic shear modulus": 12.8, "isotropic Young's modulus": 26.9, "isotropic Poisson's ratio": -0.091}}, {"method": "MS2, Hill's mean", "program": "VASP 6.6.1", "structure_from": "MS2", "calculation": "small strains", "values": {"bulk modulus": 44.4}, "minus_measured": {"bulk modulus": 5.7}}, {"method": "MS2, Reuss's bound, as under hydrostatic pressure", "program": "VASP 6.6.1", "structure_from": "MS2", "calculation": "small strains", "values": {"bulk modulus": 42.8}, "minus_measured": {"bulk modulus": 4.1}}, {"method": "OFR2", "program": "VASP 6.6.1", "structure_from": "OFR2", "calculation": "small strains", "values": {"isotropic shear modulus": 30.1, "isotropic Young's modulus": 72.0, "isotropic Poisson's ratio": 0.194}, "minus_measured": {"isotropic shear modulus": 6.7, "isotropic Young's modulus": 13.5, "isotropic Poisson's ratio": -0.076}}, {"method": "OFR2, Hill's mean", "program": "VASP 6.6.1", "structure_from": "OFR2", "calculation": "small strains", "values": {"bulk modulus": 39.3}, "minus_measured": {"bulk modulus": 0.6}}, {"method": "OFR2, Reuss's bound, as under hydrostatic pressure", "program": "VASP 6.6.1", "structure_from": "OFR2", "calculation": "small strains", "values": {"bulk modulus": 36.3}, "minus_measured": {"bulk modulus": -2.4}}, {"method": "revTPSS", "program": "VASP 6.6.1", "structure_from": "revTPSS", "calculation": "small strains", "values": {"isotropic shear modulus": 29.8, "isotropic Young's modulus": 70.5, "isotropic Poisson's ratio": 0.184}, "minus_measured": {"isotropic shear modulus": 6.4, "isotropic Young's modulus": 12.0, "isotropic Poisson's ratio": -0.086}}, {"method": "revTPSS, Hill's mean", "program": "VASP 6.6.1", "structure_from": "revTPSS", "calculation": "small strains", "values": {"bulk modulus": 37.2}, "minus_measured": {"bulk modulus": -1.5}}, {"method": "revTPSS, Reuss's bound, as under hydrostatic pressure", "program": "VASP 6.6.1", "structure_from": "revTPSS", "calculation": "small strains", "values": {"bulk modulus": 35.1}, "minus_measured": {"bulk modulus": -3.6}}, {"method": "r²SCAN", "program": "our DFT code", "structure_from": "r²SCAN", "calculation": "small strains", "values": {"isotropic shear modulus": 23.9, "isotropic Young's modulus": 57.3, "isotropic Poisson's ratio": 0.198}, "minus_measured": {"isotropic shear modulus": 0.5, "isotropic Young's modulus": -1.2, "isotropic Poisson's ratio": -0.072}, "vCPU_hours": 0.068, "longest_run": "Our DFT code, r²SCAN relaxation in a fixed cell for the elastic constants (2 atoms, 1,024 k-points, 4 steps): 14 s on 4 vCPUs (AMD EPYC)", "time_is_shared_with": ["r²SCAN, Hill's mean", "r²SCAN, Reuss's bound, as under hydrostatic pressure"]}, {"method": "r²SCAN", "program": "VASP 6.6.1", "structure_from": "r²SCAN", "calculation": "small strains", "values": {"isotropic shear modulus": 23.7, "isotropic Young's modulus": 56.9, "isotropic Poisson's ratio": 0.201}, "minus_measured": {"isotropic shear modulus": 0.3, "isotropic Young's modulus": -1.6, "isotropic Poisson's ratio": -0.069}}, {"method": "r²SCAN+rVV10", "program": "our DFT code", "structure_from": "r²SCAN+rVV10", "calculation": "small strains", "values": {"isotropic shear modulus": 28.6, "isotropic Young's modulus": 68.2, "isotropic Poisson's ratio": 0.193}, "minus_measured": {"isotropic shear modulus": 5.2, "isotropic Young's modulus": 9.7, "isotropic Poisson's ratio": -0.077}, "vCPU_hours": 0.15, "longest_run": "Our DFT code, r²SCAN+rVV10 relaxation in a fixed cell for the elastic constants (2 atoms, 1,024 k-points, 4 steps): 10 s on 16 vCPUs (Intel Xeon)", "time_is_shared_with": ["r²SCAN+rVV10, Hill's mean", "r²SCAN+rVV10, Reuss's bound, as under hydrostatic pressure"]}, {"method": "r²SCAN+rVV10, Hill's mean", "program": "our DFT code", "structure_from": "r²SCAN+rVV10", "calculation": "small strains", "values": {"bulk modulus": 37.1}, "minus_measured": {"bulk modulus": -1.6}, "vCPU_hours": 0.15, "longest_run": "Our DFT code, r²SCAN+rVV10 relaxation in a fixed cell for the elastic constants (2 atoms, 1,024 k-points, 4 steps): 10 s on 16 vCPUs (Intel Xeon)", "time_is_shared_with": ["r²SCAN+rVV10, Reuss's bound, as under hydrostatic pressure", "r²SCAN+rVV10"]}, {"method": "r²SCAN+rVV10, Reuss's bound at 300 K", "program": "Our DFT code; the learned potential PET-OMAD; the learned potential PET-MAD; the learned potential PET-OMat", "structure_from": "r²SCAN+rVV10", "calculation": "quasi-harmonic phonons", "notes": ["Learned potentials only chose its wavevectors and screened its stability."], "values": {"bulk modulus": 31.0}, "details": {"bulk modulus": "and 34.0 at 0 K without vibrations"}, "minus_measured": {"bulk modulus": -7.7}, "vCPU_hours": 17, "H100_GPU_hours": 0.0094, "longest_run": "Our DFT code, r²SCAN+rVV10 single point (16 atoms, 144 k-points): 3.8 min on 4 vCPUs (Intel Xeon Platinum 8488C)"}, {"method": "r²SCAN+rVV10, Reuss's bound, as under hydrostatic pressure", "program": "our DFT code", "structure_from": "r²SCAN+rVV10", "calculation": "small strains", "values": {"bulk modulus": 33.8}, "minus_measured": {"bulk modulus": -4.9}, "vCPU_hours": 0.15, "longest_run": "Our DFT code, r²SCAN+rVV10 relaxation in a fixed cell for the elastic constants (2 atoms, 1,024 k-points, 4 steps): 10 s on 16 vCPUs (Intel Xeon)", "time_is_shared_with": ["r²SCAN+rVV10, Hill's mean", "r²SCAN+rVV10"]}, {"method": "r²SCAN, Hill's mean", "program": "our DFT code", "structure_from": "r²SCAN", "calculation": "small strains", "values": {"bulk modulus": 31.7}, "minus_measured": {"bulk modulus": -7.0}, "vCPU_hours": 0.068, "longest_run": "Our DFT code, r²SCAN relaxation in a fixed cell for the elastic constants (2 atoms, 1,024 k-points, 4 steps): 14 s on 4 vCPUs (AMD EPYC)", "time_is_shared_with": ["r²SCAN, Reuss's bound, as under hydrostatic pressure", "r²SCAN"]}, {"method": "r²SCAN, Hill's mean", "program": "VASP 6.6.1", "structure_from": "r²SCAN", "calculation": "small strains", "values": {"bulk modulus": 31.7}, "minus_measured": {"bulk modulus": -7.0}}, {"method": "r²SCAN, Reuss's bound, as under hydrostatic pressure", "program": "our DFT code", "structure_from": "r²SCAN", "calculation": "small strains", "values": {"bulk modulus": 27.2}, "minus_measured": {"bulk modulus": -11.5}, "vCPU_hours": 0.068, "longest_run": "Our DFT code, r²SCAN relaxation in a fixed cell for the elastic constants (2 atoms, 1,024 k-points, 4 steps): 14 s on 4 vCPUs (AMD EPYC)", "time_is_shared_with": ["r²SCAN, Hill's mean", "r²SCAN"]}, {"method": "r²SCAN, Reuss's bound, as under hydrostatic pressure", "program": "VASP 6.6.1", "structure_from": "r²SCAN", "calculation": "small strains", "values": {"bulk modulus": 27.6}, "minus_measured": {"bulk modulus": -11.1}}, {"method": "SCAN", "program": "VASP 6.6.1", "structure_from": "SCAN", "calculation": "small strains", "values": {"isotropic shear modulus": 31.7, "isotropic Young's modulus": 75.4, "isotropic Poisson's ratio": 0.19}, "minus_measured": {"isotropic shear modulus": 8.3, "isotropic Young's modulus": 16.9, "isotropic Poisson's ratio": -0.08}}, {"method": "SCAN, Hill's mean", "program": "VASP 6.6.1", "structure_from": "SCAN", "calculation": "small strains", "values": {"bulk modulus": 40.6}, "minus_measured": {"bulk modulus": 1.9}}, {"method": "SCAN, Reuss's bound, as under hydrostatic pressure", "program": "VASP 6.6.1", "structure_from": "SCAN", "calculation": "small strains", "values": {"bulk modulus": 38.7}, "minus_measured": {"bulk modulus": 0.0}}], "hybrid functionals": [{"method": "HSEsol", "program": "our DFT code", "structure_from": "HSEsol", "calculation": "small strains in a hybrid", "notes": ["Our DFT code strained the relaxed crystal in HSEsol. Its stresses are corrected for a coarse k-mesh by runs of r²SCAN."], "values": {"isotropic shear modulus": 32.8, "isotropic Young's modulus": 78.1, "isotropic Poisson's ratio": 0.189}, "minus_measured": {"isotropic shear modulus": 9.4, "isotropic Young's modulus": 19.6, "isotropic Poisson's ratio": -0.081}, "vCPU_hours": 2.0, "longest_run": "Our DFT code, HSEsol relaxation in a fixed cell for the elastic constants (2 atoms, 196 k-points, 4 steps): 3.2 min on 16 vCPUs (AMD EPYC)", "time_is_shared_with": ["HSEsol, Hill's mean", "HSEsol, Reuss's bound, as under hydrostatic pressure"]}, {"method": "HSEsol, Hill's mean", "program": "our DFT code", "structure_from": "HSEsol", "calculation": "small strains in a hybrid", "notes": ["Our DFT code strained the relaxed crystal in HSEsol. Its stresses are corrected for a coarse k-mesh by runs of r²SCAN."], "values": {"bulk modulus": 41.9}, "minus_measured": {"bulk modulus": 3.2}, "vCPU_hours": 2.0, "longest_run": "Our DFT code, HSEsol relaxation in a fixed cell for the elastic constants (2 atoms, 196 k-points, 4 steps): 3.2 min on 16 vCPUs (AMD EPYC)", "time_is_shared_with": ["HSEsol, Reuss's bound, as under hydrostatic pressure", "HSEsol"]}, {"method": "HSEsol, Reuss's bound, as under hydrostatic pressure", "program": "our DFT code", "structure_from": "HSEsol", "calculation": "small strains in a hybrid", "notes": ["Our DFT code strained the relaxed crystal in HSEsol. Its stresses are corrected for a coarse k-mesh by runs of r²SCAN."], "values": {"bulk modulus": 39.4}, "minus_measured": {"bulk modulus": 0.7}, "vCPU_hours": 2.0, "longest_run": "Our DFT code, HSEsol relaxation in a fixed cell for the elastic constants (2 atoms, 196 k-points, 4 steps): 3.2 min on 16 vCPUs (AMD EPYC)", "time_is_shared_with": ["HSEsol, Hill's mean", "HSEsol"]}, {"method": "PBE0", "program": "our DFT code", "structure_from": "PBE0", "calculation": "small strains in a hybrid", "notes": ["Our DFT code strained the relaxed crystal in PBE0. Its stresses are corrected for a coarse k-mesh by runs of r²SCAN."], "values": {"isotropic shear modulus": 25.4, "isotropic Young's modulus": 60.9, "isotropic Poisson's ratio": 0.198}, "minus_measured": {"isotropic shear modulus": 2.0, "isotropic Young's modulus": 2.4, "isotropic Poisson's ratio": -0.072}, "vCPU_hours": 0.35, "longest_run": "Our DFT code, r²SCAN relaxation in a fixed cell for the elastic constants (2 atoms, 1,024 k-points, 4 steps): 31 s on 4 vCPUs (Intel Xeon)", "time_is_shared_with": ["PBE0, Hill's mean", "PBE0, Reuss's bound, as under hydrostatic pressure"]}, {"method": "PBE0, Hill's mean", "program": "our DFT code", "structure_from": "PBE0", "calculation": "small strains in a hybrid", "notes": ["Our DFT code strained the relaxed crystal in PBE0. Its stresses are corrected for a coarse k-mesh by runs of r²SCAN."], "values": {"bulk modulus": 33.6}, "minus_measured": {"bulk modulus": -5.1}, "vCPU_hours": 0.35, "longest_run": "Our DFT code, r²SCAN relaxation in a fixed cell for the elastic constants (2 atoms, 1,024 k-points, 4 steps): 31 s on 4 vCPUs (Intel Xeon)", "time_is_shared_with": ["PBE0, Reuss's bound, as under hydrostatic pressure", "PBE0"]}, {"method": "PBE0, Reuss's bound, as under hydrostatic pressure", "program": "our DFT code", "structure_from": "PBE0", "calculation": "small strains in a hybrid", "notes": ["Our DFT code strained the relaxed crystal in PBE0. Its stresses are corrected for a coarse k-mesh by runs of r²SCAN."], "values": {"bulk modulus": 29.7}, "minus_measured": {"bulk modulus": -9.0}, "vCPU_hours": 0.35, "longest_run": "Our DFT code, r²SCAN relaxation in a fixed cell for the elastic constants (2 atoms, 1,024 k-points, 4 steps): 31 s on 4 vCPUs (Intel Xeon)", "time_is_shared_with": ["PBE0, Hill's mean", "PBE0"]}, {"method": "r²SCAN0", "program": "our DFT code", "structure_from": "r²SCAN0", "calculation": "small strains in a hybrid", "notes": ["Our DFT code strained the relaxed crystal in r²SCAN0. Its stresses are corrected for a coarse k-mesh by runs of r²SCAN."], "values": {"isotropic shear modulus": 23.7, "isotropic Young's modulus": 56.9, "isotropic Poisson's ratio": 0.2}, "minus_measured": {"isotropic shear modulus": 0.3, "isotropic Young's modulus": -1.6, "isotropic Poisson's ratio": -0.07}, "vCPU_hours": 0.32, "longest_run": "Our DFT code, r²SCAN relaxation in a fixed cell for the elastic constants (2 atoms, 1,024 k-points, 4 steps): 17 s on 4 vCPUs (AMD EPYC)", "time_is_shared_with": ["r²SCAN0, Hill's mean", "r²SCAN0, Reuss's bound, as under hydrostatic pressure"]}, {"method": "r²SCAN0, Hill's mean", "program": "our DFT code", "structure_from": "r²SCAN0", "calculation": "small strains in a hybrid", "notes": ["Our DFT code strained the relaxed crystal in r²SCAN0. Its stresses are corrected for a coarse k-mesh by runs of r²SCAN."], "values": {"bulk modulus": 31.7}, "minus_measured": {"bulk modulus": -7.0}, "vCPU_hours": 0.32, "longest_run": "Our DFT code, r²SCAN relaxation in a fixed cell for the elastic constants (2 atoms, 1,024 k-points, 4 steps): 17 s on 4 vCPUs (AMD EPYC)", "time_is_shared_with": ["r²SCAN0, Reuss's bound, as under hydrostatic pressure", "r²SCAN0"]}, {"method": "r²SCAN0, Reuss's bound, as under hydrostatic pressure", "program": "our DFT code", "structure_from": "r²SCAN0", "calculation": "small strains in a hybrid", "notes": ["Our DFT code strained the relaxed crystal in r²SCAN0. Its stresses are corrected for a coarse k-mesh by runs of r²SCAN."], "values": {"bulk modulus": 25.9}, "minus_measured": {"bulk modulus": -12.8}, "vCPU_hours": 0.32, "longest_run": "Our DFT code, r²SCAN relaxation in a fixed cell for the elastic constants (2 atoms, 1,024 k-points, 4 steps): 17 s on 4 vCPUs (AMD EPYC)", "time_is_shared_with": ["r²SCAN0, Hill's mean", "r²SCAN0"]}, {"method": "r²SCANh", "program": "our DFT code", "structure_from": "r²SCANh", "calculation": "small strains in a hybrid", "notes": ["Our DFT code strained the relaxed crystal in r²SCANh. Its stresses are corrected for a coarse k-mesh by runs of r²SCAN."], "values": {"isotropic shear modulus": 23.7, "isotropic Young's modulus": 56.8, "isotropic Poisson's ratio": 0.2}, "minus_measured": {"isotropic shear modulus": 0.3, "isotropic Young's modulus": -1.7, "isotropic Poisson's ratio": -0.07}, "vCPU_hours": 0.39, "longest_run": "Our DFT code, r²SCAN relaxation in a fixed cell for the elastic constants (2 atoms, 1,024 k-points, 4 steps): 34 s on 4 vCPUs (Intel Xeon)", "time_is_shared_with": ["r²SCANh, Hill's mean", "r²SCANh, Reuss's bound, as under hydrostatic pressure"]}, {"method": "r²SCANh, Hill's mean", "program": "our DFT code", "structure_from": "r²SCANh", "calculation": "small strains in a hybrid", "notes": ["Our DFT code strained the relaxed crystal in r²SCANh. Its stresses are corrected for a coarse k-mesh by runs of r²SCAN."], "values": {"bulk modulus": 31.6}, "minus_measured": {"bulk modulus": -7.1}, "vCPU_hours": 0.39, "longest_run": "Our DFT code, r²SCAN relaxation in a fixed cell for the elastic constants (2 atoms, 1,024 k-points, 4 steps): 34 s on 4 vCPUs (Intel Xeon)", "time_is_shared_with": ["r²SCANh, Reuss's bound, as under hydrostatic pressure", "r²SCANh"]}, {"method": "r²SCANh, Reuss's bound, as under hydrostatic pressure", "program": "our DFT code", "structure_from": "r²SCANh", "calculation": "small strains in a hybrid", "notes": ["Our DFT code strained the relaxed crystal in r²SCANh. Its stresses are corrected for a coarse k-mesh by runs of r²SCAN."], "values": {"bulk modulus": 26.8}, "minus_measured": {"bulk modulus": -11.9}, "vCPU_hours": 0.39, "longest_run": "Our DFT code, r²SCAN relaxation in a fixed cell for the elastic constants (2 atoms, 1,024 k-points, 4 steps): 34 s on 4 vCPUs (Intel Xeon)", "time_is_shared_with": ["r²SCANh, Hill's mean", "r²SCANh"]}], "the RPA": [{"method": "RPA", "program": "VASP 6.6.1; our DFT code", "structure_from": "r²SCAN+rVV10", "calculation": "the RPA on the bulk modulus", "qualified_as": {"bulk modulus": "Reuss's bound; only a stand-in for this quantity"}, "uncertainty_of_the_calculation": {"bulk modulus": 3.8}, "values": {"bulk modulus": 37.7}}], "quantum Monte Carlo and coupled clusters": [{"method": "AFQMC, under hydrostatic pressure", "program": "Our DFT code; VASP 6.6.1", "structure_from": "r²SCAN+rVV10", "calculation": "AFQMC on the volume", "qualified_as": {"bulk modulus": "in a supercell of 8 atoms, carried to the infinite crystal by the RPA"}, "uncertainty_of_the_calculation": {"bulk modulus": 5.0}, "notes": ["Our DFT code calculated the energy by auxiliary-field quantum Monte Carlo (AFQMC) at 24.57, 27.16 and 30.01 Å³ per atom, in a supercell of 8 atoms at one k-point, with a basis made from PBEsol's orbitals. VASP carried it to the infinite crystal by the random-phase approximation (RPA) on Hartree–Fock orbitals. The cell's shape changes as it does under a slight pressure in r²SCAN+rVV10. At each volume, r²SCAN+rVV10 relaxed the atoms."], "values": {"bulk modulus": 35.3}, "minus_measured": {"bulk modulus": -3.4}}]}, "without_a_value": [{"methods": ["small strains, on r²SCAN+D4 in our DFT code"], "why": "It ran, and gave no value of this that we count. Its report says: Stiffness: no reliable result. By the program dftd4, D4's coefficients change steeply with the strain, as they do at a step in that term, so the stresses give no reliable elastic constants."}, {"methods": ["small strains in HSE06, on HSE06+D3 in our DFT code"], "why": "It ran, and gave no value of this that we count. Its report says: There are no reliable elastic constants in HSE06+D3. It probably has here, since the bulk modulus is far from r²SCAN+rVV10's 29.4 GPa at HSE06+D3's lattice."}, {"methods": ["small strains in a hybrid, on B3LYP in our DFT code"], "why": "It ran, and gave no value of this that we count. Its report says: Hill's mean would give a bulk modulus of 4.0 GPa and a shear modulus of 3.0 GPa. Those may be far off, and don't count as results, since the strain ε₃ costs too little to tell whether the crystal is mechanically stable."}, {"methods": ["quasi-harmonic phonons in a learned potential (potential: PET-MAD)"], "why": "It ran, and gave no value of this that we count. Its report says: Thermal expansion, quasi-harmonic to first order, in the learned potential PET-MAD, which learned r²SCAN: not settled, since the potential, relaxing the crystal in place of DFT, turns it into layers, chains or molecules, and has no dispersion to hold those together."}, {"methods": ["quasi-harmonic phonons in a learned potential (potential: PET-OMat)"], "why": "It ran, and gave no value of this that we count. Its report says: Thermal expansion, quasi-harmonic to first order, in the learned potential PET-OMat, which learned PBE: not settled, since the potential, relaxing the crystal in place of DFT, turns it into layers, chains or molecules, and has no dispersion to hold those together."}], "notes_on_the_results": {"notes_on_several_methods": [{"methods": ["rev-vdW-DF2", "rev-vdW-DF2, Hill's mean", "rev-vdW-DF2, Reuss's bound, as under hydrostatic pressure", "vdW-DF2", "vdW-DF2, Hill's mean", "vdW-DF2, Reuss's bound, as under hydrostatic pressure"], "note": "These runs relaxed the crystal again, and strained it, with the PAW file Te_sv_GW, which has Te's 4s, 4p and 4d shells in the valence."}]}}